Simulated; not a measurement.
{"formula": "Bi2Se3", "space_group": "R-3m", "property": "formation and cohesive energy", "units": {"formation energy": "eV per atom", "cohesive energy": "eV per atom"}, "notes": ["A measured enthalpy of formation is usually for about 298 K, and from the elements in their standard states. It includes zero-point motion and the heat that the compound and its elements take up from 0 K, which a calculated formation energy leaves out.", "The measured volume is a single paper's, mostly at room temperature, and other papers' can differ from it by 1 or 2%.", "The starting structure is a measured one from the Crystallography Open Database, with 5 atoms in the primitive cell.", "A method without structure_from relaxed the crystal itself. Its time sums all of its runs on this crystal, with any search of magnetic orders. A method with structure_from starts from that ground state, whose runs its time leaves out, and so does one with relaxed_again_from, which then relaxes the crystal by its own method. Runs on elements and free atoms, which many crystals share, are mostly left out too. Machines differ, so like runs' times can differ severalfold. K-points are counted before symmetry."], "caution": "Some of these results are doubtful; see the notes after them.", "measured": [{"quantity": "enthalpy of formation", "value": -0.289, "conditions": "at 298 K, by electromotive force measurements, taken here to be of the form with space group R-3m", "source": "Hasanova et al., Condensed Matter and Interphases, 2020"}, {"quantity": "cohesive energy", "value": 2.63, "conditions": "as an enthalpy, which we made from the first enthalpy of formation above and the elements' measured enthalpies of atomisation at 298 K", "source": "for the elements, Li, A Compendium of Geochemistry, 2000, Table I-2, mostly from the NBS tables of 1982; Grønvold et al., The Actinide Chalcogenides, 1984, as quoted by Chandrasekharaiah and Margrave, J. Phys. Chem. Ref. Data 23, 499, 1994", "remark": "Vibrations, and the free atoms' spin–orbit coupling, usually put such a value below the cohesive energy that is calculated without them, most of all with light or with heavy elements."}], "calculated": {"learned potentials": [{"method": "MACE-MPA-0 (a learned potential that was trained on PBE), at its own relaxed structure and not DFT's", "program": "UPET 0.3.1; MACE 0.3.16; ASE 3.30", "values": {"formation energy": -0.412}, "minus_measured": {"formation energy": -0.123}, "vCPU_hours": 0.37, "longest_run": "The learned potentials MACE-MPA-0, PET-MAD, PET-OMat and PET-OMATPES, relaxation in each (20 atoms): 42 s on 4 vCPUs (Intel Xeon)", "time_is_shared_with": ["PET-MAD", "PET-OMATPES", "PET-OMat"]}, {"method": "PET-MAD (a learned potential that was trained on r²SCAN), at its own relaxed structure and not DFT's", "program": "UPET 0.3.1; MACE 0.3.16; ASE 3.30", "values": {"formation energy": -0.437}, "minus_measured": {"formation energy": -0.148}, "vCPU_hours": 0.37, "longest_run": "The learned potentials MACE-MPA-0, PET-MAD, PET-OMat and PET-OMATPES, relaxation in each (20 atoms): 42 s on 4 vCPUs (Intel Xeon)", "time_is_shared_with": ["PET-OMATPES", "PET-OMat", "MACE-MPA-0"]}, {"method": "PET-OMat (a learned potential that was trained on PBE), at its own relaxed structure and not DFT's", "program": "UPET 0.3.1; MACE 0.3.16; ASE 3.30", "values": {"formation energy": -0.383}, "minus_measured": {"formation energy": -0.094}, "vCPU_hours": 0.37, "longest_run": "The learned potentials MACE-MPA-0, PET-MAD, PET-OMat and PET-OMATPES, relaxation in each (20 atoms): 42 s on 4 vCPUs (Intel Xeon)", "time_is_shared_with": ["PET-MAD", "PET-OMATPES", "MACE-MPA-0"]}, {"method": "PET-OMATPES (a learned potential that was trained on r²SCAN), at its own relaxed structure and not DFT's", "program": "UPET 0.3.1; MACE 0.3.16; ASE 3.30", "values": {"formation energy": -0.442}, "minus_measured": {"formation energy": -0.153}, "vCPU_hours": 0.37, "longest_run": "The learned potentials MACE-MPA-0, PET-MAD, PET-OMat and PET-OMATPES, relaxation in each (20 atoms): 42 s on 4 vCPUs (Intel Xeon)", "time_is_shared_with": ["PET-MAD", "PET-OMat", "MACE-MPA-0"]}], "the local density approximation": [{"method": "LDA", "program": "our DFT code", "notes": ["Its PAW files were made for PBE, and in tests two programs' LDA formation energies typically differed by 0.01 eV per atom, and by 0.02 in oxides."], "values": {"formation energy": -0.364}, "minus_measured": {"formation energy": -0.075}, "volume_above_measured_percent": -4.2, "vCPU_hours": 0.33, "longest_run": "Our DFT code, LDA relaxation (5 atoms, 722 k-points, 5 steps): 70 s on 4 vCPUs (Intel Xeon)"}], "GGAs": [{"method": "BLYP", "program": "our DFT code", "caution": "Some of these results are doubtful; see the notes after them.", "values": {"formation energy": -0.361}, "minus_measured": {"formation energy": -0.072}, "volume_above_measured_percent": 70.7, "vCPU_hours": 0.25, "longest_run": "Our DFT code, BLYP relaxation, unconverged (5 atoms, 121 k-points, 30 steps): 2.7 min on 4 vCPUs (Intel Xeon)"}, {"method": "PBE", "program": "VASP 6.6.1", "values": {"formation energy": -0.387}, "minus_measured": {"formation energy": -0.098}, "volume_above_measured_percent": 12.5}, {"method": "PBE", "program": "our DFT code", "values": {"formation energy": -0.392}, "minus_measured": {"formation energy": -0.103}, "volume_above_measured_percent": 13.1, "vCPU_hours": 0.12, "longest_run": "Our DFT code, PBE relaxation (5 atoms, 338 k-points, 7 steps): 46 s on 4 vCPUs (Intel Xeon)"}, {"method": "PBEsol", "program": "our DFT code", "values": {"formation energy": -0.378}, "minus_measured": {"formation energy": -0.089}, "volume_above_measured_percent": -0.4, "vCPU_hours": 0.15, "longest_run": "Our DFT code, PBEsol relaxation (5 atoms, 338 k-points, 6 steps): 41 s on 4 vCPUs (Intel Xeon)"}, {"method": "PBEsol", "program": "VASP 6.6.1", "values": {"formation energy": -0.372}, "minus_measured": {"formation energy": -0.083}, "volume_above_measured_percent": -0.9}, {"method": "revPBE", "program": "our DFT code", "caution": "Some of these results are doubtful; see the notes after them.", "values": {"formation energy": -0.368}, "minus_measured": {"formation energy": -0.079}, "volume_above_measured_percent": 40.7, "vCPU_hours": 0.23, "longest_run": "Our DFT code, revPBE relaxation (5 atoms, 121 k-points, 19 steps): 1.9 min on 4 vCPUs (Intel Xeon)"}, {"method": "RPBE", "program": "our DFT code", "caution": "Some of these results are doubtful; see the notes after them.", "values": {"formation energy": -0.36}, "minus_measured": {"formation energy": -0.071}, "volume_above_measured_percent": 32.1, "vCPU_hours": 0.21, "longest_run": "Our DFT code, RPBE relaxation (5 atoms, 121 k-points, 16 steps): 98 s on 4 vCPUs (Intel Xeon)"}], "GGAs with dispersion forces": [{"method": "BEEF-vdW", "program": "VASP 6.6.1", "values": {"formation energy": -0.394}, "minus_measured": {"formation energy": -0.105}, "volume_above_measured_percent": 13.8}, {"method": "optB86b-vdW", "program": "VASP 6.6.1", "values": {"formation energy": -0.387}, "minus_measured": {"formation energy": -0.098}, "volume_above_measured_percent": 2.0}, {"method": "optB88-vdW", "program": "VASP 6.6.1", "values": {"formation energy": -0.393}, "minus_measured": {"formation energy": -0.104}, "volume_above_measured_percent": 4.4}, {"method": "PBE+D3", "program": "our DFT code", "values": {"formation energy": -0.401}, "minus_measured": {"formation energy": -0.112}, "volume_above_measured_percent": -0.3, "vCPU_hours": 0.1, "longest_run": "Our DFT code, PBE+D3 relaxation (5 atoms, 338 k-points, 6 steps): 35 s on 4 vCPUs (Intel Xeon)"}, {"method": "rev-vdW-DF2", "program": "VASP 6.6.1", "values": {"formation energy": -0.384}, "minus_measured": {"formation energy": -0.095}, "volume_above_measured_percent": 2.4}, {"method": "revPBE+D3", "program": "our DFT code", "values": {"formation energy": -0.41}, "minus_measured": {"formation energy": -0.121}, "volume_above_measured_percent": -2.8, "vCPU_hours": 0.12, "longest_run": "Our DFT code, revPBE+D3 relaxation (5 atoms, 121 k-points, 7 steps): 31 s on 4 vCPUs (Intel Xeon)"}, {"method": "rVV10", "program": "VASP 6.6.1", "values": {"formation energy": -0.379}, "minus_measured": {"formation energy": -0.09}, "volume_above_measured_percent": 6.1}, {"method": "vdW-DF-cx", "program": "VASP 6.6.1", "values": {"formation energy": -0.383}, "minus_measured": {"formation energy": -0.094}, "volume_above_measured_percent": -0.3}, {"method": "vdW-DF2", "program": "VASP 6.6.1", "values": {"formation energy": -0.369}, "minus_measured": {"formation energy": -0.08}, "volume_above_measured_percent": 16.5}, {"method": "vdW-DF3-opt2", "program": "VASP 6.6.1", "values": {"formation energy": -0.381}, "minus_measured": {"formation energy": -0.092}, "volume_above_measured_percent": 1.3}, {"method": "BEEF-vdW, with its ensemble's spread", "program": "VASP 6.6.1", "relaxed_again_from": "r²SCAN+rVV10", "uncertainty_of_the_calculation": {"formation energy": 0.05}, "values": {"formation energy": -0.394}, "minus_measured": {"formation energy": -0.105}}], "meta-GGAs": [{"method": "LAK", "program": "VASP 6.6.1", "values": {"formation energy": -0.336}, "minus_measured": {"formation energy": -0.047}, "volume_above_measured_percent": 12.5}, {"method": "MS2", "program": "VASP 6.6.1", "values": {"formation energy": -0.367}, "minus_measured": {"formation energy": -0.078}, "volume_above_measured_percent": 4.3}, {"method": "OFR2", "program": "VASP 6.6.1", "notes": ["In our tests this functional took one or more elements, which it isn't run on, to energies that seem too low by over 0.1 eV per atom. A compound could do the same."], "values": {"formation energy": -0.408}, "minus_measured": {"formation energy": -0.119}, "volume_above_measured_percent": 1.1}, {"method": "revTPSS", "program": "VASP 6.6.1", "notes": ["In our tests this functional took one or more elements, which it isn't run on, to energies that seem too low by over 0.1 eV per atom. A compound could do the same."], "values": {"formation energy": -0.417}, "minus_measured": {"formation energy": -0.128}, "volume_above_measured_percent": 4.3}, {"method": "r²SCAN", "program": "our DFT code", "values": {"formation energy": -0.431, "cohesive energy": 2.86}, "minus_measured": {"formation energy": -0.142, "cohesive energy": 0.23}, "volume_above_measured_percent": 6.8, "vCPU_hours": 0.15, "longest_run": "Our DFT code, r²SCAN relaxation (5 atoms, 338 k-points, 7 steps): 50 s on 4 vCPUs (Intel Xeon)"}, {"method": "r²SCAN", "program": "VASP 6.6.1", "values": {"formation energy": -0.429, "cohesive energy": 2.86}, "minus_measured": {"formation energy": -0.14, "cohesive energy": 0.23}, "volume_above_measured_percent": 6.6}, {"method": "r²SCAN", "program": "ABINIT 10.8.3", "values": {"formation energy": -0.432}, "minus_measured": {"formation energy": -0.143}, "volume_above_measured_percent": 6.6}, {"method": "r²SCAN+D3", "program": "our DFT code", "values": {"formation energy": -0.441}, "minus_measured": {"formation energy": -0.152}, "volume_above_measured_percent": 2.5, "vCPU_hours": 0.25, "longest_run": "Our DFT code, r²SCAN+D3 relaxation (5 atoms, 338 k-points, 7 steps): 1.9 min on 4 vCPUs (Intel Xeon)"}, {"method": "r²SCAN+D4", "program": "our DFT code", "values": {"formation energy": -0.439}, "minus_measured": {"formation energy": -0.15}, "volume_above_measured_percent": 3.5, "vCPU_hours": 0.21, "longest_run": "Our DFT code, r²SCAN+D4 relaxation (5 atoms, 338 k-points, 7 steps): 1.7 min on 4 vCPUs (Intel Xeon)"}, {"method": "r²SCAN+rVV10", "program": "our DFT code", "values": {"formation energy": -0.439, "cohesive energy": 3.08}, "minus_measured": {"formation energy": -0.15, "cohesive energy": 0.45}, "volume_above_measured_percent": 2.5, "vCPU_hours": 0.2, "longest_run": "Our DFT code, r²SCAN+rVV10 relaxation (5 atoms, 121 k-points, 7 steps): 45 s on 4 vCPUs (Intel Xeon)"}, {"method": "r²SCAN-L", "program": "VASP 6.6.1", "notes": ["In our tests this functional took one or more elements, which it isn't run on, to energies that seem too low by over 0.1 eV per atom. A compound could do the same."], "values": {"formation energy": -0.436}, "minus_measured": {"formation energy": -0.147}, "volume_above_measured_percent": 6.8}, {"method": "SCAN", "program": "VASP 6.6.1", "values": {"formation energy": -0.313}, "minus_measured": {"formation energy": -0.024}, "volume_above_measured_percent": 4.6}, {"method": "r²SCAN+rVV10, corrected for spin–orbit coupling", "program": "our DFT code", "structure_from": "r²SCAN+rVV10", "spin_orbit_shift_from": {"formation energy": "r²SCAN+rVV10+SOC in our DFT code"}, "values": {"formation energy": -0.335}, "minus_measured": {"formation energy": -0.046}, "vCPU_hours": 0.028, "longest_run": "Our DFT code, r²SCAN+rVV10+SOC single point with band energies (5 atoms, 100 k-points, bands at 9 k-points): 25 s on 4 vCPUs (Intel Xeon)"}, {"method": "r²SCAN, corrected for spin–orbit coupling", "program": "our DFT code", "structure_from": "r²SCAN", "spin_orbit_shift_from": {"formation energy": "r²SCAN+SOC in our DFT code"}, "values": {"formation energy": -0.323}, "minus_measured": {"formation energy": -0.034}, "vCPU_hours": 0.31, "longest_run": "Our DFT code, r²SCAN+SOC single point with band energies (5 atoms, 100 k-points, with a search for the band edges over many further k-points): 58 s on 16 vCPUs (Intel Xeon)"}], "hybrid functionals": [{"method": "B3LYP", "program": "our DFT code", "caution": "Some of these results are doubtful; see the notes after them.", "values": {"formation energy": -0.36}, "minus_measured": {"formation energy": -0.071}, "volume_above_measured_percent": 57.8, "vCPU_hours": 7.3, "longest_run": "Our DFT code, B3LYP relaxation (5 atoms, 64 k-points, 21 steps): 25 min on 16 vCPUs (Intel Xeon)"}, {"method": "HSE06", "program": "our DFT code", "values": {"formation energy": -0.39}, "minus_measured": {"formation energy": -0.101}, "volume_above_measured_percent": 9.8, "vCPU_hours": 2.4, "longest_run": "Our DFT code, HSE06 relaxation (5 atoms, 169 k-points, 8 steps): 7.7 min on 16 vCPUs (Intel Xeon)"}, {"method": "HSE06+D3", "program": "our DFT code", "values": {"formation energy": -0.421}, "minus_measured": {"formation energy": -0.132}, "volume_above_measured_percent": -4.0, "vCPU_hours": 2.3, "longest_run": "Our DFT code, HSE06 single point with band energies (5 atoms, 121 k-points, bands at 4 k-points): 2.6 min on 16 vCPUs (Intel Xeon)"}, {"method": "HSEsol", "program": "our DFT code", "values": {"formation energy": -0.395}, "minus_measured": {"formation energy": -0.106}, "volume_above_measured_percent": 0.6, "vCPU_hours": 5.2, "longest_run": "Our DFT code, HSEsol relaxation (5 atoms, 169 k-points, 8 steps): 18 min on 16 vCPUs (Intel Xeon)"}, {"method": "PBE0", "program": "our DFT code", "values": {"formation energy": -0.391}, "minus_measured": {"formation energy": -0.102}, "volume_above_measured_percent": 9.9, "vCPU_hours": 1.9, "longest_run": "Our DFT code, PBE0 relaxation (5 atoms, 169 k-points, 8 steps): 5.8 min on 16 vCPUs (Intel Xeon)"}, {"method": "r²SCAN0", "program": "our DFT code", "values": {"formation energy": -0.403}, "minus_measured": {"formation energy": -0.114}, "volume_above_measured_percent": 5.1, "vCPU_hours": 3.2, "longest_run": "Our DFT code, r²SCAN0 relaxation (5 atoms, 64 k-points, 7 steps): 9.7 min on 16 vCPUs (Intel Xeon)"}, {"method": "r²SCANh", "program": "our DFT code", "values": {"formation energy": -0.422}, "minus_measured": {"formation energy": -0.133}, "volume_above_measured_percent": 6.0, "vCPU_hours": 3.1, "longest_run": "Our DFT code, r²SCANh relaxation (5 atoms, 64 k-points, 7 steps): 7.5 min on 16 vCPUs (Intel Xeon)"}, {"method": "HSE06, corrected for spin–orbit coupling", "program": "our DFT code", "structure_from": "HSE06", "spin_orbit_shift_from": {"formation energy": "r²SCAN+SOC in our DFT code"}, "values": {"formation energy": -0.279}, "minus_measured": {"formation energy": 0.01}, "vCPU_hours": 1.0, "longest_run": "Our DFT code, r²SCAN+SOC single point with band energies (5 atoms, 49 k-points, with a search for the band edges over many further k-points): 3.1 min on 4 vCPUs (Intel Xeon)"}], "the RPA": [{"method": "RPA", "program": "VASP 6.6.1", "structure_from": "r²SCAN+rVV10", "uncertainty_of_the_calculation": {"formation energy": 0.03, "cohesive energy": 0.06}, "notes": ["The RPA's orbitals, r²SCAN's and not PBEsol's, were chosen here partly because they matched measured energies and volumes slightly better, in tests that may have included this crystal."], "values": {"formation energy": -0.41, "cohesive energy": 2.84}, "minus_measured": {"formation energy": -0.12, "cohesive energy": 0.21}}], "quantum Monte Carlo and coupled clusters": [{"method": "AFQMC", "program": "Our DFT code; VASP 6.6.1", "structure_from": "r²SCAN+rVV10", "uncertainty_of_the_calculation": {"cohesive energy": 0.12}, "notes": ["Our DFT code calculated the energy by auxiliary-field quantum Monte Carlo (AFQMC) for the structure that r²SCAN+rVV10 relaxed, in a supercell of 20 atoms at one k-point, with a basis made from PBEsol's orbitals. VASP carried it to the infinite crystal by the random-phase approximation (RPA) on Hartree–Fock orbitals."], "values": {"cohesive energy": 3.04}, "minus_measured": {"cohesive energy": 0.41}}, {"method": "diffusion Monte Carlo", "program": "QMCPACK 4.4.0; Quantum ESPRESSO 7.5", "structure_from": "r²SCAN+rVV10", "uncertainty_of_the_calculation": {"cohesive energy": 0.1}, "notes": ["In our tests, compounds of Ga, Ge, In, Sn, Pb and Bi, whose pseudopotentials have the outer d shell in the core, were bound from 0.5 eV too strongly to 1.2 too weakly for each such atom, so the cohesive energy of Bi₂Se₃ may be off by up to 0.48 eV per atom, beyond its error.", "Spin–orbit coupling, which is left out, lowers the free atoms by about 0.44 eV per atom, by measured or calculated levels, so the cohesive energy of Bi₂Se₃ is too high by up to about that much, here and in a functional alike."], "values": {"cohesive energy": 2.88}, "minus_measured": {"cohesive energy": 0.25}}]}, "without_a_value": [{"methods": ["AM05 in VASP"], "why": "It gave no result. The electrons did not reach self-consistency."}], "notes_on_the_results": {"notes_on_several_methods": [{"methods": ["BLYP", "revPBE", "RPBE", "B3LYP"], "note": "Its relaxation moved far from the starting structure, so its bonding may differ from the real crystal's."}, {"methods": ["BLYP", "revPBE", "RPBE", "B3LYP"], "note": "Its layers, chains or molecules are all but unbound in this functional, so its volume probably depends on where the relaxation stopped."}]}}